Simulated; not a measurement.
{"formula": "Bi2Se3", "space_group": "R-3m", "property": "thermal conductivity of the lattice", "units": {"thermal conductivity of the lattice in the basal plane": "W/(m K)", "thermal conductivity of the lattice": "W/(m K)"}, "notes": ["Defects scatter too, so a real sample's value tends to lie below a perfect crystal's.", "The starting structure is a measured one from the Crystallography Open Database, with 5 atoms in the primitive cell.", "A method without structure_from relaxed the crystal itself. Its time sums all of its runs on this crystal, with any search of magnetic orders. A method with structure_from starts from that ground state, whose runs its time leaves out, and so does one with relaxed_again_from, which then relaxes the crystal by its own method. Runs on elements and free atoms, which many crystals share, are mostly left out too. Machines differ, so like runs' times can differ severalfold. K-points are counted before symmetry."], "measured": [{"quantity": "thermal conductivity of the lattice in the basal plane", "value": 1.63, "conditions": "roughly, in the basal plane, the lattice's part, at room temperature, on a bulk sample", "source": "quoted by Paulatto et al., arXiv:1912.06440, 2019"}], "calculated": {"other methods": [{"method": "Slack's formula on r²SCAN's elastic constants, at 300 K", "program": "dft", "structure_from": "r²SCAN", "calculation": "Christoffel's equation for sound", "qualified_as": {"thermal conductivity of the lattice": "a mean over directions"}, "notes": ["This is Slack's formula, with a Grüneisen parameter that is only guessed from Poisson's ratio. No scattering of phonons was calculated, and it is often over twofold off.", "r²SCAN has no long-range dispersion forces, so any speed that rests on contacts between neutral layers, chains or molecules is unsure."], "values": {"thermal conductivity of the lattice": 1.94}, "vCPU_hours": 0.85, "longest_run": "r²SCAN relaxation in a fixed cell for the elastic constants (5 atoms, 432 k-points, 4 steps): 62 s on 16 vCPUs (Intel Xeon)"}]}}